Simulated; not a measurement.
{"formula": "MgNi3C", "space_group": "Pm-3m", "property": "magnetic order and moments", "units": {}, "notes": ["The starting structure is a calculated one from the Materials Project, with 5 atoms in the primitive cell.", "Each ground state has the lowest of a few collinear magnetic orders, which needn't be the real crystal's.", "A method without structure_from relaxed the crystal itself. Its time sums all of its runs on this crystal, with any search of magnetic orders. A method with structure_from starts from that ground state, whose runs its time leaves out, and so does one with relaxed_again_from, which then relaxes the crystal by its own method. Runs on elements and free atoms, which many crystals share, are mostly left out too. Machines differ, so like runs' times can differ severalfold. K-points are counted before symmetry."], "measured": [{"quantity": "magnetic order", "value": "none", "source": "quoted by Mizoguchi et al., arXiv:1103.0597, 2011"}], "calculated": {"the local density approximation": [{"method": "LDA, among collinear orders", "program": "our DFT code", "values": {"magnetic order": "none"}, "vCPU_hours": 0.1, "longest_run": "Our DFT code, LDA single point (10 atoms, 432 k-points, spin-polarised, light settings): 14 s on 4 vCPUs (AMD EPYC)"}], "GGAs": [{"method": "AM05, among collinear orders", "program": "VASP 6.6.1", "values": {"magnetic order": "none"}}, {"method": "BLYP, among collinear orders", "program": "our DFT code", "values": {"magnetic order": "none"}, "vCPU_hours": 0.097, "longest_run": "Our DFT code, BLYP single point (10 atoms, 432 k-points, spin-polarised, light settings): 12 s on 4 vCPUs (AMD EPYC)"}, {"method": "PBE, among collinear orders", "program": "our DFT code", "values": {"magnetic order": "none"}, "vCPU_hours": 0.11, "longest_run": "Our DFT code, PBE single point (10 atoms, 7×7×7 k-mesh, spin-polarised, light settings): 15 s on 4 vCPUs (Intel Xeon)"}, {"method": "PBEsol, among collinear orders", "program": "our DFT code", "values": {"magnetic order": "none"}, "vCPU_hours": 0.11, "longest_run": "Our DFT code, PBEsol single point (10 atoms, 7×7×7 k-mesh, spin-polarised, light settings): 15 s on 4 vCPUs (Intel Xeon)"}, {"method": "revPBE, among collinear orders", "program": "our DFT code", "values": {"magnetic order": "none"}, "vCPU_hours": 0.11, "longest_run": "Our DFT code, revPBE single point (10 atoms, 432 k-points, spin-polarised, light settings): 23 s on 4 vCPUs (Intel Xeon)"}, {"method": "RPBE, among collinear orders", "program": "our DFT code", "values": {"magnetic order": "none"}, "vCPU_hours": 0.089, "longest_run": "Our DFT code, RPBE single point (10 atoms, 432 k-points, spin-polarised, light settings): 12 s on 4 vCPUs (AMD EPYC)"}], "GGAs with dispersion forces": [{"method": "BEEF-vdW, among collinear orders", "program": "VASP 6.6.1", "values": {"magnetic order": "none"}}, {"method": "optB86b-vdW, among collinear orders", "program": "VASP 6.6.1", "values": {"magnetic order": "none"}}, {"method": "optB88-vdW, among collinear orders", "program": "VASP 6.6.1", "values": {"magnetic order": "none"}}, {"method": "PBE+D3, among collinear orders", "program": "our DFT code", "values": {"magnetic order": "none"}, "vCPU_hours": 0.1, "longest_run": "Our DFT code, PBE+D3 single point (10 atoms, 7×7×7 k-mesh, spin-polarised, light settings): 13 s on 4 vCPUs (Intel Xeon)"}, {"method": "rev-vdW-DF2, among collinear orders", "program": "VASP 6.6.1", "values": {"magnetic order": "none"}}, {"method": "revPBE+D3, among collinear orders", "program": "our DFT code", "values": {"magnetic order": "none"}, "vCPU_hours": 0.1, "longest_run": "Our DFT code, revPBE+D3 single point (10 atoms, 432 k-points, spin-polarised, light settings): 14 s on 4 vCPUs (AMD EPYC)"}, {"method": "rVV10, among collinear orders", "program": "VASP 6.6.1", "values": {"magnetic order": "none"}}, {"method": "vdW-DF-cx, among collinear orders", "program": "VASP 6.6.1", "values": {"magnetic order": "none"}}, {"method": "vdW-DF2, among collinear orders", "program": "VASP 6.6.1", "values": {"magnetic order": "none"}}, {"method": "vdW-DF3-opt2, among collinear orders", "program": "VASP 6.6.1", "values": {"magnetic order": "none"}}], "meta-GGAs": [{"method": "LAK, among collinear orders", "program": "VASP 6.6.1", "values": {"magnetic order": "ferrimagnetic"}, "notes_on_the_results": {"notes": ["Its ground state is ferrimagnetic by opposed spins, unequal in size or number, on sites that are all alike in the starting structure."]}}, {"method": "MS2, among collinear orders", "program": "VASP 6.6.1", "qualified_as": {"magnetic order": "undecided"}, "notes": ["In our tests on magnetic metals, MS2's runs in VASP on one structure settled in states up to 0.17 eV per atom apart."], "values": {"magnetic order": "ferrimagnetic"}}, {"method": "revTPSS, among collinear orders", "program": "VASP 6.6.1", "values": {"magnetic order": "none"}}, {"method": "r²SCAN+D3, among collinear orders", "program": "our DFT code", "qualified_as": {"magnetic order": "undecided"}, "notes": ["In our tests, without D3, r²SCAN made most magnetic metals' net moments too large, a few by over half. A weak moment can be several times too large, and even a large one may not be real."], "values": {"magnetic order": "ferromagnetic"}, "vCPU_hours": 0.14, "longest_run": "Our DFT code, r²SCAN+D3 single point (10 atoms, 432 k-points, spin-polarised, light settings): 21 s on 4 vCPUs (AMD EPYC)"}, {"method": "r²SCAN+D4, among collinear orders", "program": "our DFT code", "qualified_as": {"magnetic order": "undecided"}, "notes": ["In our tests, without D4, r²SCAN made most magnetic metals' net moments too large, a few by over half. A weak moment can be several times too large, and even a large one may not be real."], "values": {"magnetic order": "ferromagnetic"}, "vCPU_hours": 0.19, "longest_run": "Our DFT code, r²SCAN+D4 single point (10 atoms, 432 k-points, spin-polarised, light settings): 47 s on 4 vCPUs (Intel Xeon)"}, {"method": "r²SCAN+rVV10, among collinear orders", "program": "our DFT code", "qualified_as": {"magnetic order": "undecided"}, "notes": ["In our tests, without rVV10, r²SCAN made most magnetic metals' net moments too large, a few by over half. A weak moment can be several times too large, and even a large one may not be real."], "values": {"magnetic order": "ferromagnetic"}, "vCPU_hours": 0.14, "longest_run": "Our DFT code, r²SCAN+rVV10 single point (10 atoms, 432 k-points, spin-polarised, light settings): 15 s on 4 vCPUs (AMD EPYC)"}, {"method": "r²SCAN, among collinear orders", "program": "our DFT code", "qualified_as": {"magnetic order": "undecided"}, "notes": ["In our tests r²SCAN made most magnetic metals' net moments too large, a few by over half. A weak moment can be several times too large, and even a large one may not be real."], "values": {"magnetic order": "ferromagnetic"}, "vCPU_hours": 0.2, "longest_run": "Our DFT code, r²SCAN single point (10 atoms, 432 k-points, spin-polarised, light settings): 38 s on 4 vCPUs (Intel Xeon)"}, {"method": "r²SCAN, among collinear orders", "program": "VASP 6.6.1", "qualified_as": {"magnetic order": "undecided"}, "notes": ["In our tests r²SCAN made most magnetic metals' net moments too large, a few by over half. A weak moment can be several times too large, and even a large one may not be real."], "values": {"magnetic order": "ferromagnetic"}}], "hybrid functionals": [{"method": "B3LYP, among a few collinear orders from r²SCAN's search", "program": "our DFT code", "qualified_as": {"magnetic order": "with moments that are too faint to trust"}, "values": {"magnetic order": "ferromagnetic"}, "vCPU_hours": 2.7, "longest_run": "Our DFT code, B3LYP relaxation (5 atoms, 256 k-points, spin-polarised, 5 steps): 7.3 min on 16 vCPUs (Intel Xeon)"}, {"method": "HSE06+D3, among a few collinear orders from r²SCAN's search", "program": "our DFT code", "qualified_as": {"magnetic order": "its energy against the other sort of order wasn't established"}, "values": {"magnetic order": "ferromagnetic"}, "vCPU_hours": 1.0, "longest_run": "Our DFT code, HSE06+D3 relaxation (5 atoms, 256 k-points, spin-polarised, 5 steps): 99 s on 16 vCPUs (AMD EPYC)"}, {"method": "HSE06, among a few collinear orders from r²SCAN's search", "program": "our DFT code", "qualified_as": {"magnetic order": "its energy against the other sort of order wasn't established"}, "values": {"magnetic order": "ferromagnetic"}, "vCPU_hours": 0.86, "longest_run": "Our DFT code, HSE06 relaxation (5 atoms, 256 k-points, spin-polarised, 4 steps): 1.9 min on 16 vCPUs (AMD EPYC)"}, {"method": "HSEsol, among a few collinear orders from r²SCAN's search", "program": "our DFT code", "qualified_as": {"magnetic order": "its energy against the other sort of order wasn't established"}, "values": {"magnetic order": "ferromagnetic"}, "vCPU_hours": 1.1, "longest_run": "Our DFT code, HSEsol relaxation (5 atoms, 256 k-points, spin-polarised, 5 steps): 90 s on 16 vCPUs (AMD EPYC)"}, {"method": "PBE0, among a few collinear orders from r²SCAN's search", "program": "our DFT code", "qualified_as": {"magnetic order": "with moments that are too faint to trust"}, "values": {"magnetic order": "ferromagnetic"}, "vCPU_hours": 1.3, "longest_run": "Our DFT code, PBE0 relaxation (5 atoms, 256 k-points, spin-polarised, 4 steps): 2.0 min on 16 vCPUs (Intel Xeon)"}, {"method": "r²SCAN0, among a few collinear orders from r²SCAN's search", "program": "our DFT code", "qualified_as": {"magnetic order": "its energy against the other sort of order wasn't established"}, "values": {"magnetic order": "ferromagnetic"}, "vCPU_hours": 0.87, "longest_run": "Our DFT code, r²SCAN0 relaxation (5 atoms, 256 k-points, spin-polarised, 4 steps): 88 s on 16 vCPUs (AMD EPYC)"}, {"method": "r²SCANh, among a few collinear orders from r²SCAN's search", "program": "our DFT code", "qualified_as": {"magnetic order": "its energy against the other sort of order wasn't established"}, "values": {"magnetic order": "ferromagnetic"}, "vCPU_hours": 0.75, "longest_run": "Our DFT code, r²SCANh relaxation (5 atoms, 256 k-points, spin-polarised, 4 steps): 63 s on 16 vCPUs (AMD EPYC)"}]}, "without_a_value": [{"methods": ["PBE+U in our DFT code"], "why": "Our set-up doesn't run it: PBE+U's Hubbard U and elements' energies were fitted to oxides, and don't hold in an alloy."}, {"methods": ["SCAN in VASP"], "why": "Our set-up doesn't run it."}]}